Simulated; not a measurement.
{"formula": "Gd3Ga5O12", "space_group": "Ia-3d", "property": "magnetic order and moments", "units": {}, "notes": ["The measured volume is a single paper's, mostly at room temperature, and other papers' can differ from it by 1 or 2%.", "The starting structure is a measured one from the Crystallography Open Database, with 80 atoms in the primitive cell.", "Each ground state has the lowest of a few collinear magnetic orders, which needn't be the real crystal's.", "A method without structure_from relaxed the crystal itself. Its time sums all of its runs on this crystal, with any search of magnetic orders. A method with structure_from starts from that ground state, whose runs its time leaves out, and so does one with relaxed_again_from, which then relaxes the crystal by its own method. Runs on elements and free atoms, which many crystals share, are mostly left out too. Machines differ, so like runs' times can differ severalfold. K-points are counted before symmetry."], "measured": [{"quantity": "magnetic order", "value": "none", "conditions": "at low temperatures", "source": "quoted by Stewart et al., arXiv:1007.5013, 2010"}], "calculated": {"the local density approximation": [{"method": "LDA, among collinear orders", "program": "our DFT code", "qualified_as": {"magnetic order": "undecided"}, "values": {"magnetic order": "antiferromagnetic"}, "volume_above_measured_percent": -3.9, "vCPU_hours": 18, "longest_run": "Our DFT code, LDA single point (80 atoms, 4×4×4 k-mesh, spin-polarised): 7.4 min on 16 vCPUs (Intel Xeon)"}], "GGAs": [{"method": "AM05, among collinear orders", "program": "VASP 6.6.1", "values": {"magnetic order": "antiferromagnetic"}, "volume_above_measured_percent": -0.3}, {"method": "BLYP, among collinear orders", "program": "our DFT code", "qualified_as": {"magnetic order": "undecided"}, "values": {"magnetic order": "antiferromagnetic"}, "volume_above_measured_percent": 6.3, "vCPU_hours": 18, "longest_run": "Our DFT code, BLYP single point with band energies (80 atoms, 4×4×4 k-mesh, bands at 9 k-points, spin-polarised): 9.4 min on 16 vCPUs (Intel Xeon)"}, {"method": "PBE, among collinear orders", "program": "VASP 6.6.1", "values": {"magnetic order": "antiferromagnetic"}, "volume_above_measured_percent": 3.3}, {"method": "PBE, among collinear orders", "program": "our DFT code", "qualified_as": {"magnetic order": "undecided"}, "values": {"magnetic order": "antiferromagnetic"}, "volume_above_measured_percent": 3.1, "vCPU_hours": 16, "longest_run": "Our DFT code, PBE single point with band energies (80 atoms, 4×4×4 k-mesh, bands at 14 k-points, spin-polarised): 11 min on 16 vCPUs (Intel Xeon)"}, {"method": "PBEsol, among collinear orders", "program": "our DFT code", "qualified_as": {"magnetic order": "undecided"}, "values": {"magnetic order": "antiferromagnetic"}, "volume_above_measured_percent": -0.8, "vCPU_hours": 18, "longest_run": "Our DFT code, PBEsol single point with band energies (80 atoms, 4×4×4 k-mesh, bands at 23 k-points, spin-polarised): 13 min on 16 vCPUs (Intel Xeon)"}, {"method": "PBEsol, among collinear orders", "program": "VASP 6.6.1", "values": {"magnetic order": "antiferromagnetic"}, "volume_above_measured_percent": -0.6}, {"method": "revPBE, among collinear orders", "program": "our DFT code", "qualified_as": {"magnetic order": "undecided"}, "values": {"magnetic order": "antiferromagnetic"}, "volume_above_measured_percent": 5.3, "vCPU_hours": 16, "longest_run": "Our DFT code, revPBE single point with band energies (80 atoms, 4×4×4 k-mesh, bands at 14 k-points, spin-polarised): 9.4 min on 16 vCPUs (AMD EPYC)"}, {"method": "RPBE, among collinear orders", "program": "our DFT code", "qualified_as": {"magnetic order": "undecided"}, "values": {"magnetic order": "antiferromagnetic"}, "volume_above_measured_percent": 6.1, "vCPU_hours": 15, "longest_run": "Our DFT code, RPBE single point with band energies (80 atoms, 4×4×4 k-mesh, bands at 9 k-points, spin-polarised): 8.3 min on 16 vCPUs (AMD EPYC)"}], "GGAs with dispersion forces": [{"method": "BEEF-vdW, among collinear orders", "program": "VASP 6.6.1", "values": {"magnetic order": "antiferromagnetic"}, "volume_above_measured_percent": 4.5}, {"method": "optB86b-vdW, among collinear orders", "program": "VASP 6.6.1", "values": {"magnetic order": "antiferromagnetic"}, "volume_above_measured_percent": 1.1}, {"method": "optB88-vdW, among collinear orders", "program": "VASP 6.6.1", "values": {"magnetic order": "antiferromagnetic"}, "volume_above_measured_percent": 2.1}, {"method": "PBE+D3, among collinear orders", "program": "our DFT code", "qualified_as": {"magnetic order": "undecided"}, "values": {"magnetic order": "antiferromagnetic"}, "volume_above_measured_percent": 1.1, "vCPU_hours": 15, "longest_run": "Our DFT code, PBE+D3 single point with band energies (80 atoms, 4×4×4 k-mesh, bands at 14 k-points, spin-polarised): 6.4 min on 16 vCPUs (AMD EPYC)"}, {"method": "rev-vdW-DF2, among collinear orders", "program": "VASP 6.6.1", "values": {"magnetic order": "antiferromagnetic"}, "volume_above_measured_percent": 1.4}, {"method": "revPBE+D3, among collinear orders", "program": "our DFT code", "qualified_as": {"magnetic order": "undecided"}, "values": {"magnetic order": "antiferromagnetic"}, "volume_above_measured_percent": 1.2, "vCPU_hours": 15, "longest_run": "Our DFT code, revPBE+D3 single point with band energies (80 atoms, 4×4×4 k-mesh, bands at 9 k-points, spin-polarised): 7.0 min on 16 vCPUs (AMD EPYC)"}, {"method": "rVV10, among collinear orders", "program": "VASP 6.6.1", "values": {"magnetic order": "antiferromagnetic"}, "volume_above_measured_percent": 4.2}, {"method": "vdW-DF-cx, among collinear orders", "program": "VASP 6.6.1", "values": {"magnetic order": "antiferromagnetic"}, "volume_above_measured_percent": 0.0}, {"method": "vdW-DF2, among collinear orders", "program": "VASP 6.6.1", "values": {"magnetic order": "antiferromagnetic"}, "volume_above_measured_percent": 8.6}, {"method": "vdW-DF3-opt2, among collinear orders", "program": "VASP 6.6.1", "values": {"magnetic order": "antiferromagnetic"}, "volume_above_measured_percent": 0.9}], "meta-GGAs": [{"method": "r²SCAN+D3, among collinear orders", "program": "our DFT code", "qualified_as": {"magnetic order": "undecided"}, "values": {"magnetic order": "antiferromagnetic"}, "volume_above_measured_percent": -1.0, "vCPU_hours": 24, "longest_run": "Our DFT code, r²SCAN+D3 single point with band energies (80 atoms, 4×4×4 k-mesh, bands at 9 k-points, spin-polarised): 11 min on 16 vCPUs (AMD EPYC)"}, {"method": "r²SCAN+D4, among collinear orders", "program": "our DFT code", "qualified_as": {"magnetic order": "undecided"}, "values": {"magnetic order": "antiferromagnetic"}, "volume_above_measured_percent": -1.0, "vCPU_hours": 22, "longest_run": "Our DFT code, r²SCAN+D4 single point (80 atoms, 4×4×4 k-mesh, spin-polarised): 10 min on 16 vCPUs (Intel Xeon)"}, {"method": "r²SCAN+rVV10, among collinear orders", "program": "our DFT code", "qualified_as": {"magnetic order": "undecided"}, "values": {"magnetic order": "antiferromagnetic"}, "volume_above_measured_percent": -1.1, "vCPU_hours": 27, "longest_run": "Our DFT code, r²SCAN+rVV10 single point (80 atoms, 4×4×4 k-mesh, spin-polarised): 14 min on 16 vCPUs (Intel Xeon)"}, {"method": "r²SCAN, among collinear orders", "program": "our DFT code", "qualified_as": {"magnetic order": "undecided"}, "values": {"magnetic order": "antiferromagnetic"}, "volume_above_measured_percent": -0.2, "vCPU_hours": 22, "longest_run": "Our DFT code, r²SCAN single point with band energies (80 atoms, 4×4×4 k-mesh, bands at 14 k-points, spin-polarised): 8.3 min on 16 vCPUs (AMD EPYC)"}, {"method": "r²SCAN, among collinear orders", "program": "VASP 6.6.1", "qualified_as": {"magnetic order": "undecided"}, "values": {"magnetic order": "antiferromagnetic"}, "volume_above_measured_percent": 0.1}], "hybrid functionals": [{"method": "B3LYP, among a few collinear orders from r²SCAN's search", "program": "our DFT code", "qualified_as": {"magnetic order": "undecided"}, "values": {"magnetic order": "antiferromagnetic"}, "volume_above_measured_percent": 2.7, "vCPU_hours": 76, "longest_run": "Our DFT code, B3LYP relaxation (80 atoms, 2 k-points, spin-polarised, 5 steps): 28 min on 32 vCPUs (Intel Xeon)"}, {"method": "HSE06+D3, among a few collinear orders from r²SCAN's search", "program": "our DFT code", "qualified_as": {"magnetic order": "undecided"}, "values": {"magnetic order": "antiferromagnetic"}, "volume_above_measured_percent": -2.4, "vCPU_hours": 75, "longest_run": "Our DFT code, HSE06+D3 relaxation (80 atoms, 2 k-points, spin-polarised, 4 steps): 27 min on 32 vCPUs (Intel Xeon)"}, {"method": "HSE06, among a few collinear orders from r²SCAN's search", "program": "our DFT code", "qualified_as": {"magnetic order": "undecided"}, "values": {"magnetic order": "antiferromagnetic"}, "volume_above_measured_percent": -0.1, "vCPU_hours": 68, "longest_run": "Our DFT code, HSE06 relaxation (80 atoms, 2 k-points, spin-polarised, 3 steps): 27 min on 32 vCPUs (Intel Xeon)"}, {"method": "HSEsol, among a few collinear orders from r²SCAN's search", "program": "our DFT code", "qualified_as": {"magnetic order": "undecided"}, "values": {"magnetic order": "antiferromagnetic"}, "volume_above_measured_percent": -2.6, "vCPU_hours": 77, "longest_run": "Our DFT code, HSEsol relaxation (80 atoms, 2 k-points, spin-polarised, 5 steps): 26 min on 32 vCPUs (AMD EPYC)"}, {"method": "PBE0, among a few collinear orders from r²SCAN's search", "program": "our DFT code", "qualified_as": {"magnetic order": "undecided"}, "values": {"magnetic order": "antiferromagnetic"}, "volume_above_measured_percent": -0.1, "vCPU_hours": 60, "longest_run": "Our DFT code, PBE0 single point (80 atoms, 2 k-points, spin-polarised): 15 min on 32 vCPUs (Intel Xeon)"}, {"method": "r²SCAN0, among a few collinear orders from r²SCAN's search", "program": "our DFT code", "qualified_as": {"magnetic order": "undecided"}, "values": {"magnetic order": "antiferromagnetic"}, "volume_above_measured_percent": -1.7, "vCPU_hours": 62, "longest_run": "Our DFT code, r²SCAN0 relaxation (80 atoms, 2 k-points, spin-polarised, 4 steps): 17 min on 32 vCPUs (AMD EPYC)"}, {"method": "r²SCANh, among a few collinear orders from r²SCAN's search", "program": "our DFT code", "qualified_as": {"magnetic order": "undecided"}, "values": {"magnetic order": "antiferromagnetic"}, "volume_above_measured_percent": -0.8, "vCPU_hours": 56, "longest_run": "Our DFT code, r²SCANh relaxation (80 atoms, 2 k-points, spin-polarised, 4 steps): 17 min on 32 vCPUs (AMD EPYC)"}]}, "without_a_value": [{"methods": ["LAK in VASP"], "why": "It gave no result. It was stopped before it finished."}, {"methods": ["r²SCAN in ABINIT"], "why": "It gave no result. Our own script stopped ABINIT's run of band energies, because its log had been silent for 30 minutes. But ABINIT logs only the first k-point of such a run, so it was probably still working. That is listed as an error, though the stop was ours."}, {"methods": ["SCAN in VASP"], "why": "Our set-up doesn't run it."}, {"methods": ["revTPSS in VASP"], "why": "Our set-up doesn't run it."}, {"methods": ["MS2 in VASP"], "why": "Our set-up doesn't run it."}, {"methods": ["r²SCAN-L in VASP"], "why": "Our set-up doesn't run it."}, {"methods": ["OFR2 in VASP"], "why": "Our set-up doesn't run it."}]}